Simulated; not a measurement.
{"formula": "CsErZnTe3", "space_group": "Cmcm", "property": "cell", "units": {"volume": "Å³ per atom", "a": "Å", "b": "Å", "c": "Å"}, "notes": ["The measured volume is a single paper's, mostly at room temperature, and other papers' can differ from it by 1 or 2%.", "A calculated cell leaves out zero-point and thermal expansion, unless its method names them.", "The starting structure is a measured one from the Crystallography Open Database, with 12 atoms in the primitive cell.", "Our PAW files hold the 4f electrons of Er in the core, as those of a trivalent ion, so its 4f moments and levels are left out unless a method treats that shell by name.", "A method without structure_from relaxed the crystal itself. Its time sums all of its runs on this crystal, with any search of magnetic orders. A method with structure_from starts from that ground state, whose runs its time leaves out, and so does one with relaxed_again_from, which then relaxes the crystal by its own method. Runs on elements and free atoms, which many crystals share, are mostly left out too. Machines differ, so like runs' times can differ severalfold. K-points are counted before symmetry."], "measured": [{"quantity": "volume", "value": 35.01, "conditions": "at 153 K", "source": "Yao et al., Inorganic Chemistry, 2004; COD 4312036"}, {"quantity": "a", "value": 4.36, "conditions": "at 153 K", "source": "Yao et al., Inorganic Chemistry, 2004; COD 4312036"}, {"quantity": "b", "value": 16.706, "conditions": "at 153 K", "source": "Yao et al., Inorganic Chemistry, 2004; COD 4312036"}, {"quantity": "c", "value": 11.534, "conditions": "at 153 K", "source": "Yao et al., Inorganic Chemistry, 2004; COD 4312036"}], "calculated": {"the local density approximation": [{"method": "LDA", "program": "our DFT code", "values": {"volume": 32.8, "a": 4.266, "b": 16.352, "c": 11.284}, "minus_measured": {"volume": -2.21, "a": -0.094, "b": -0.354, "c": -0.25}, "volume_above_measured_percent": -6.3, "vCPU_hours": 0.14, "longest_run": "Our DFT code, LDA relaxation (12 atoms, 24 k-points, 7 steps): 58 s on 4 vCPUs (AMD EPYC)"}], "GGAs": [{"method": "AM05", "program": "VASP 6.6.1", "values": {"volume": 35.71, "a": 4.343, "b": 17.195, "c": 11.477}, "minus_measured": {"volume": 0.7, "a": -0.017, "b": 0.489, "c": -0.057}, "volume_above_measured_percent": 2.0}, {"method": "BLYP", "program": "our DFT code", "values": {"volume": 40.4, "a": 4.541, "b": 17.811, "c": 11.989}, "minus_measured": {"volume": 5.39, "a": 0.181, "b": 1.105, "c": 0.455}, "volume_above_measured_percent": 15.4, "vCPU_hours": 0.42, "longest_run": "Our DFT code, BLYP relaxation (12 atoms, 24 k-points, 11 steps): 3.4 min on 4 vCPUs (Intel Xeon)"}, {"method": "PBE", "program": "VASP 6.6.1", "values": {"volume": 37.23, "a": 4.415, "b": 17.347, "c": 11.668}, "minus_measured": {"volume": 2.22, "a": 0.055, "b": 0.641, "c": 0.134}, "volume_above_measured_percent": 6.4}, {"method": "PBE", "program": "our DFT code", "values": {"volume": 37.2, "a": 4.413, "b": 17.341, "c": 11.665}, "minus_measured": {"volume": 2.19, "a": 0.053, "b": 0.635, "c": 0.131}, "volume_above_measured_percent": 6.3, "vCPU_hours": 0.22, "longest_run": "Our DFT code, PBE relaxation (12 atoms, 24 k-points, 8 steps): 48 s on 4 vCPUs (AMD EPYC)"}, {"method": "PBEsol", "program": "our DFT code", "values": {"volume": 34.52, "a": 4.321, "b": 16.784, "c": 11.424}, "minus_measured": {"volume": -0.49, "a": -0.039, "b": 0.078, "c": -0.11}, "volume_above_measured_percent": -1.4, "vCPU_hours": 0.17, "longest_run": "Our DFT code, PBEsol relaxation (12 atoms, 24 k-points, 11 steps): 60 s on 4 vCPUs (AMD EPYC)"}, {"method": "PBEsol", "program": "VASP 6.6.1", "values": {"volume": 34.57, "a": 4.329, "b": 16.776, "c": 11.425}, "minus_measured": {"volume": -0.44, "a": -0.031, "b": 0.07, "c": -0.109}, "volume_above_measured_percent": -1.2}, {"method": "revPBE", "program": "our DFT code", "values": {"volume": 39.26, "a": 4.475, "b": 17.818, "c": 11.816}, "minus_measured": {"volume": 4.25, "a": 0.115, "b": 1.112, "c": 0.282}, "volume_above_measured_percent": 12.2, "vCPU_hours": 0.23, "longest_run": "Our DFT code, revPBE relaxation (12 atoms, 24 k-points, 10 steps): 70 s on 4 vCPUs (AMD EPYC)"}, {"method": "RPBE", "program": "our DFT code", "values": {"volume": 39.86, "a": 4.495, "b": 17.93, "c": 11.868}, "minus_measured": {"volume": 4.85, "a": 0.135, "b": 1.224, "c": 0.334}, "volume_above_measured_percent": 13.9, "vCPU_hours": 0.27, "longest_run": "Our DFT code, RPBE relaxation (12 atoms, 24 k-points, 11 steps): 1.8 min on 4 vCPUs (AMD EPYC)"}], "GGAs with dispersion forces": [{"method": "BEEF-vdW", "program": "VASP 6.6.1", "values": {"volume": 37.84, "a": 4.448, "b": 17.388, "c": 11.742}, "minus_measured": {"volume": 2.83, "a": 0.088, "b": 0.682, "c": 0.208}, "volume_above_measured_percent": 8.1}, {"method": "optB86b-vdW", "program": "VASP 6.6.1", "values": {"volume": 34.92, "a": 4.354, "b": 16.703, "c": 11.525}, "minus_measured": {"volume": -0.09, "a": -0.006, "b": -0.003, "c": -0.009}, "volume_above_measured_percent": -0.2}, {"method": "optB88-vdW", "program": "VASP 6.6.1", "values": {"volume": 35.63, "a": 4.392, "b": 16.766, "c": 11.612}, "minus_measured": {"volume": 0.62, "a": 0.032, "b": 0.06, "c": 0.078}, "volume_above_measured_percent": 1.8}, {"method": "PBE+D3", "program": "our DFT code", "values": {"volume": 34.65, "a": 4.334, "b": 16.724, "c": 11.472}, "minus_measured": {"volume": -0.36, "a": -0.026, "b": 0.018, "c": -0.062}, "volume_above_measured_percent": -1.0, "vCPU_hours": 0.18, "longest_run": "Our DFT code, PBE+D3 relaxation (12 atoms, 24 k-points, 12 steps): 65 s on 4 vCPUs (AMD EPYC)"}, {"method": "rev-vdW-DF2", "program": "VASP 6.6.1", "values": {"volume": 35.08, "a": 4.362, "b": 16.728, "c": 11.539}, "minus_measured": {"volume": 0.07, "a": 0.002, "b": 0.022, "c": 0.005}, "volume_above_measured_percent": 0.2}, {"method": "revPBE+D3", "program": "our DFT code", "values": {"volume": 34.38, "a": 4.311, "b": 16.729, "c": 11.441}, "minus_measured": {"volume": -0.63, "a": -0.049, "b": 0.023, "c": -0.093}, "volume_above_measured_percent": -1.8, "vCPU_hours": 0.21, "longest_run": "Our DFT code, revPBE+D3 relaxation (12 atoms, 24 k-points, 13 steps): 1.9 min on 4 vCPUs (AMD EPYC)"}, {"method": "rVV10", "program": "VASP 6.6.1", "values": {"volume": 36.09, "a": 4.429, "b": 16.709, "c": 11.703}, "minus_measured": {"volume": 1.08, "a": 0.069, "b": 0.003, "c": 0.169}, "volume_above_measured_percent": 3.1}, {"method": "vdW-DF-cx", "program": "VASP 6.6.1", "values": {"volume": 34.47, "a": 4.337, "b": 16.647, "c": 11.461}, "minus_measured": {"volume": -0.54, "a": -0.023, "b": -0.059, "c": -0.073}, "volume_above_measured_percent": -1.5}, {"method": "vdW-DF2", "program": "VASP 6.6.1", "values": {"volume": 39.25, "a": 4.555, "b": 17.236, "c": 11.998}, "minus_measured": {"volume": 4.24, "a": 0.195, "b": 0.53, "c": 0.464}, "volume_above_measured_percent": 12.1}, {"method": "vdW-DF3-opt2", "program": "VASP 6.6.1", "values": {"volume": 34.73, "a": 4.35, "b": 16.647, "c": 11.509}, "minus_measured": {"volume": -0.28, "a": -0.01, "b": -0.059, "c": -0.025}, "volume_above_measured_percent": -0.8}], "meta-GGAs": [{"method": "LAK", "program": "VASP 6.6.1", "values": {"volume": 37.78, "a": 4.468, "b": 17.195, "c": 11.803}, "minus_measured": {"volume": 2.77, "a": 0.108, "b": 0.489, "c": 0.269}, "volume_above_measured_percent": 7.9}, {"method": "MS2", "program": "VASP 6.6.1", "values": {"volume": 35.74, "a": 4.353, "b": 17.127, "c": 11.507}, "minus_measured": {"volume": 0.73, "a": -0.007, "b": 0.421, "c": -0.027}, "volume_above_measured_percent": 2.1}, {"method": "revTPSS", "program": "VASP 6.6.1", "values": {"volume": 35.91, "a": 4.354, "b": 17.202, "c": 11.506}, "minus_measured": {"volume": 0.9, "a": -0.006, "b": 0.496, "c": -0.028}, "volume_above_measured_percent": 2.6}, {"method": "r²SCAN", "program": "our DFT code", "values": {"volume": 36.36, "a": 4.389, "b": 17.109, "c": 11.624}, "minus_measured": {"volume": 1.35, "a": 0.029, "b": 0.403, "c": 0.09}, "volume_above_measured_percent": 3.9}, {"method": "r²SCAN", "program": "VASP 6.6.1", "values": {"volume": 36.38, "a": 4.389, "b": 17.104, "c": 11.63}, "minus_measured": {"volume": 1.37, "a": 0.029, "b": 0.398, "c": 0.096}, "volume_above_measured_percent": 3.9}, {"method": "r²SCAN+D3", "program": "our DFT code", "values": {"volume": 35.21, "a": 4.355, "b": 16.809, "c": 11.544}, "minus_measured": {"volume": 0.2, "a": -0.005, "b": 0.103, "c": 0.01}, "volume_above_measured_percent": 0.6, "vCPU_hours": 0.21, "longest_run": "Our DFT code, r²SCAN+D3 single point (12 atoms, 24 k-points, spin-polarised): 41 s on 4 vCPUs (Intel Xeon)"}, {"method": "r²SCAN+D4", "program": "our DFT code", "values": {"volume": 35.68, "a": 4.369, "b": 16.933, "c": 11.575}, "minus_measured": {"volume": 0.67, "a": 0.009, "b": 0.227, "c": 0.041}, "volume_above_measured_percent": 1.9, "vCPU_hours": 0.19, "longest_run": "Our DFT code, r²SCAN+D4 relaxation (12 atoms, 24 k-points, 7 steps): 32 s on 4 vCPUs (AMD EPYC)"}, {"method": "r²SCAN+rVV10", "program": "our DFT code", "values": {"volume": 35.04, "a": 4.353, "b": 16.746, "c": 11.537}, "minus_measured": {"volume": 0.03, "a": -0.007, "b": 0.04, "c": 0.003}, "volume_above_measured_percent": 0.1}, {"method": "SCAN", "program": "VASP 6.6.1", "values": {"volume": 35.93, "a": 4.369, "b": 17.057, "c": 11.571}, "minus_measured": {"volume": 0.92, "a": 0.009, "b": 0.351, "c": 0.037}, "volume_above_measured_percent": 2.6}], "hybrid functionals": [{"method": "B3LYP", "program": "our DFT code", "values": {"volume": 39.22, "a": 4.5, "b": 17.598, "c": 11.888}, "minus_measured": {"volume": 4.21, "a": 0.14, "b": 0.892, "c": 0.354}, "volume_above_measured_percent": 12.0, "vCPU_hours": 5.2, "longest_run": "Our DFT code, B3LYP relaxation (12 atoms, 20 k-points, 9 steps): 17 min on 16 vCPUs (AMD EPYC)"}, {"method": "HSE06", "program": "our DFT code", "values": {"volume": 36.74, "a": 4.404, "b": 17.211, "c": 11.631}, "minus_measured": {"volume": 1.73, "a": 0.044, "b": 0.505, "c": 0.097}, "volume_above_measured_percent": 4.9, "vCPU_hours": 3.8, "longest_run": "Our DFT code, HSE06 relaxation (12 atoms, 20 k-points, 6 steps): 9.8 min on 16 vCPUs (AMD EPYC)"}, {"method": "HSE06+D3", "program": "our DFT code", "values": {"volume": 33.29, "a": 4.297, "b": 16.335, "c": 11.38}, "minus_measured": {"volume": -1.72, "a": -0.063, "b": -0.371, "c": -0.154}, "volume_above_measured_percent": -4.9, "vCPU_hours": 2.0, "longest_run": "Our DFT code, HSE06+D3 relaxation (12 atoms, 20 k-points, 6 steps): 5.4 min on 16 vCPUs (AMD EPYC)"}, {"method": "HSEsol", "program": "our DFT code", "values": {"volume": 34.89, "a": 4.339, "b": 16.83, "c": 11.465}, "minus_measured": {"volume": -0.12, "a": -0.021, "b": 0.124, "c": -0.069}, "volume_above_measured_percent": -0.3, "vCPU_hours": 2.9, "longest_run": "Our DFT code, HSEsol relaxation (12 atoms, 20 k-points, 7 steps): 8.2 min on 16 vCPUs (AMD EPYC)"}, {"method": "PBE0", "program": "our DFT code", "values": {"volume": 36.66, "a": 4.401, "b": 17.194, "c": 11.626}, "minus_measured": {"volume": 1.65, "a": 0.041, "b": 0.488, "c": 0.092}, "volume_above_measured_percent": 4.7, "vCPU_hours": 2.7, "longest_run": "Our DFT code, PBE0 relaxation (12 atoms, 20 k-points, 6 steps): 6.9 min on 16 vCPUs (AMD EPYC)"}, {"method": "r²SCAN0", "program": "our DFT code", "values": {"volume": 36.26, "a": 4.388, "b": 17.073, "c": 11.614}, "minus_measured": {"volume": 1.25, "a": 0.028, "b": 0.367, "c": 0.08}, "volume_above_measured_percent": 3.6, "vCPU_hours": 3.4, "longest_run": "Our DFT code, r²SCAN0 relaxation (12 atoms, 20 k-points, 4 steps): 9.7 min on 16 vCPUs (AMD EPYC)"}, {"method": "r²SCANh", "program": "our DFT code", "values": {"volume": 36.33, "a": 4.391, "b": 17.089, "c": 11.619}, "minus_measured": {"volume": 1.32, "a": 0.031, "b": 0.383, "c": 0.085}, "volume_above_measured_percent": 3.8, "vCPU_hours": 4.1, "longest_run": "Our DFT code, r²SCANh relaxation (12 atoms, 20 k-points, 4 steps): 11 min on 16 vCPUs (AMD EPYC)"}]}, "without_a_value": [{"methods": ["HSE06 in VASP"], "why": "Our set-up doesn't run it."}, {"methods": ["r²SCAN in ABINIT"], "why": "Our set-up doesn't run it."}, {"methods": ["r²SCAN-L in VASP"], "why": "Our set-up doesn't run it."}, {"methods": ["OFR2 in VASP"], "why": "Our set-up doesn't run it."}]}